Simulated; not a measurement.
{"formula": "NaCaB5O6(OH)6·5H2O", "space_group": "P-1", "property": "cell", "units": {"volume": "Å³ per atom", "a": "Å", "b": "Å", "c": "Å", "α": "degrees", "β": "degrees", "γ": "degrees"}, "notes": ["The measured volume is a single paper's, mostly at room temperature, and other papers' can differ from it by 1 or 2%.", "A calculated cell leaves out zero-point and thermal expansion, unless its method names them.", "The starting structure is a measured one from the Crystallography Open Database, with 80 atoms in the primitive cell.", "The measured cell has been carried to the calculated one's setting, which needn't be its paper's.", "A method without structure_from relaxed the crystal itself. Its time sums all of its runs on this crystal, with any search of magnetic orders. A method with structure_from starts from that ground state, whose runs its time leaves out, and so does one with relaxed_again_from, which then relaxes the crystal by its own method. Runs on elements and free atoms, which many crystals share, are mostly left out too. Machines differ, so like runs' times can differ severalfold. K-points are counted before symmetry."], "measured": [{"quantity": "volume", "value": 8.61, "conditions": "at an unlisted temperature", "source": "Ghose et al., American Mineralogist 63, 160, 1978; COD 9000600"}, {"quantity": "a", "value": 6.678, "conditions": "at an unlisted temperature", "source": "Ghose et al., American Mineralogist 63, 160, 1978; COD 9000600"}, {"quantity": "b", "value": 8.816, "conditions": "at an unlisted temperature", "source": "Ghose et al., American Mineralogist 63, 160, 1978; COD 9000600"}, {"quantity": "c", "value": 12.87, "conditions": "at an unlisted temperature", "source": "Ghose et al., American Mineralogist 63, 160, 1978; COD 9000600"}, {"quantity": "α", "value": 104.98, "conditions": "at an unlisted temperature", "source": "Ghose et al., American Mineralogist 63, 160, 1978; COD 9000600"}, {"quantity": "β", "value": 90.36, "conditions": "at an unlisted temperature", "source": "Ghose et al., American Mineralogist 63, 160, 1978; COD 9000600"}, {"quantity": "γ", "value": 109.05, "conditions": "at an unlisted temperature", "source": "Ghose et al., American Mineralogist 63, 160, 1978; COD 9000600"}], "calculated": {"the local density approximation": [{"method": "LDA", "program": "our DFT code", "values": {"volume": 7.68}, "minus_measured": {"volume": -0.93}, "volume_above_measured_percent": -10.8, "vCPU_hours": 0.97, "longest_run": "Our DFT code, LDA single point with band energies (80 atoms, 18 k-points, bands at 94 k-points): 51 s on 16 vCPUs (AMD EPYC)"}], "GGAs": [{"method": "AM05", "program": "VASP 6.6.1", "values": {"volume": 8.41, "a": 6.605, "b": 8.731, "c": 12.786, "α": 104.5, "β": 90.42, "γ": 108.67}, "minus_measured": {"volume": -0.2, "a": -0.073, "b": -0.085, "c": -0.084, "α": -0.48, "β": 0.06, "γ": -0.38}, "volume_above_measured_percent": -2.2}, {"method": "BLYP", "program": "our DFT code", "values": {"volume": 9.12, "a": 6.812, "b": 9.009, "c": 13.159, "α": 105.06, "β": 90.12, "γ": 109.84}, "minus_measured": {"volume": 0.51, "a": 0.134, "b": 0.193, "c": 0.289, "α": 0.08, "β": -0.24, "γ": 0.79}, "volume_above_measured_percent": 6.0, "vCPU_hours": 1.1, "longest_run": "Our DFT code, BLYP relaxation (80 atoms, 18 k-points, 12 steps): 46 s on 16 vCPUs (AMD EPYC)"}, {"method": "PBE", "program": "our DFT code", "values": {"volume": 8.77, "a": 6.712, "b": 8.892, "c": 12.968, "α": 104.9, "β": 90.23, "γ": 109.5}, "minus_measured": {"volume": 0.16, "a": 0.034, "b": 0.076, "c": 0.098, "α": -0.08, "β": -0.13, "γ": 0.45}, "volume_above_measured_percent": 1.9, "vCPU_hours": 1.0, "longest_run": "Our DFT code, PBE single point with band energies (80 atoms, 18 k-points, bands at 94 k-points): 59 s on 16 vCPUs (Intel Xeon)"}, {"method": "PBEsol", "program": "our DFT code", "values": {"volume": 8.19}, "minus_measured": {"volume": -0.42}, "volume_above_measured_percent": -4.8, "vCPU_hours": 1.0, "longest_run": "Our DFT code, PBEsol relaxation (80 atoms, 64 k-points, 2 steps): 42 s on 16 vCPUs (AMD EPYC)"}, {"method": "revPBE", "program": "our DFT code", "values": {"volume": 9.55}, "minus_measured": {"volume": 0.94}, "volume_above_measured_percent": 10.9, "vCPU_hours": 1.4, "longest_run": "Our DFT code, revPBE single point with band energies (80 atoms, 18 k-points, bands at 94 k-points): 72 s on 16 vCPUs (Intel Xeon)"}, {"method": "RPBE", "program": "our DFT code", "values": {"volume": 9.72}, "minus_measured": {"volume": 1.11}, "volume_above_measured_percent": 12.9, "vCPU_hours": 1.2, "longest_run": "Our DFT code, RPBE single point with band energies (80 atoms, 18 k-points, bands at 64 k-points): 69 s on 16 vCPUs (Intel Xeon)"}], "GGAs with dispersion forces": [{"method": "BEEF-vdW", "program": "VASP 6.6.1", "values": {"volume": 9.13, "a": 6.802, "b": 9.039, "c": 13.142, "α": 104.97, "β": 90.34, "γ": 109.88}, "minus_measured": {"volume": 0.52, "a": 0.124, "b": 0.223, "c": 0.272, "α": -0.01, "β": -0.02, "γ": 0.83}, "volume_above_measured_percent": 6.1}, {"method": "optB86b-vdW", "program": "VASP 6.6.1", "values": {"volume": 8.35, "a": 6.594, "b": 8.704, "c": 12.764, "α": 105.29, "β": 90.49, "γ": 108.26}, "minus_measured": {"volume": -0.26, "a": -0.084, "b": -0.112, "c": -0.106, "α": 0.31, "β": 0.13, "γ": -0.79}, "volume_above_measured_percent": -3.0}, {"method": "optB88-vdW", "program": "VASP 6.6.1", "values": {"volume": 8.38, "a": 6.608, "b": 8.712, "c": 12.784, "α": 105.34, "β": 90.54, "γ": 108.25}, "minus_measured": {"volume": -0.23, "a": -0.07, "b": -0.104, "c": -0.086, "α": 0.36, "β": 0.18, "γ": -0.8}, "volume_above_measured_percent": -2.6}, {"method": "PBE+D3", "program": "our DFT code", "values": {"volume": 8.38, "a": 6.609, "b": 8.71, "c": 12.772, "α": 104.96, "β": 90.59, "γ": 108.39}, "minus_measured": {"volume": -0.23, "a": -0.069, "b": -0.106, "c": -0.098, "α": -0.02, "β": 0.23, "γ": -0.66}, "volume_above_measured_percent": -2.6, "vCPU_hours": 1.0, "longest_run": "Our DFT code, PBE+D3 relaxation (80 atoms, 18 k-points, 12 steps): 43 s on 16 vCPUs (AMD EPYC)"}, {"method": "rev-vdW-DF2", "program": "VASP 6.6.1", "values": {"volume": 8.38, "a": 6.604, "b": 8.712, "c": 12.784, "α": 105.18, "β": 90.53, "γ": 108.32}, "minus_measured": {"volume": -0.23, "a": -0.074, "b": -0.104, "c": -0.086, "α": 0.2, "β": 0.17, "γ": -0.73}, "volume_above_measured_percent": -2.6}, {"method": "revPBE+D3", "program": "our DFT code", "values": {"volume": 8.5, "a": 6.64, "b": 8.769, "c": 12.821, "α": 105.06, "β": 90.46, "γ": 108.67}, "minus_measured": {"volume": -0.11, "a": -0.038, "b": -0.047, "c": -0.049, "α": 0.08, "β": 0.1, "γ": -0.38}, "volume_above_measured_percent": -1.3, "vCPU_hours": 0.95, "longest_run": "Our DFT code, revPBE+D3 single point with band energies (80 atoms, 18 k-points, bands at 93 k-points): 54 s on 16 vCPUs (AMD EPYC)"}, {"method": "rVV10", "program": "VASP 6.6.1", "values": {"volume": 8.43, "a": 6.628, "b": 8.711, "c": 12.801, "α": 105.26, "β": 90.68, "γ": 108.14}, "minus_measured": {"volume": -0.18, "a": -0.05, "b": -0.105, "c": -0.069, "α": 0.28, "β": 0.32, "γ": -0.91}, "volume_above_measured_percent": -2.1}, {"method": "vdW-DF-cx", "program": "VASP 6.6.1", "values": {"volume": 8.36, "a": 6.591, "b": 8.71, "c": 12.776, "α": 105.13, "β": 90.47, "γ": 108.25}, "minus_measured": {"volume": -0.25, "a": -0.087, "b": -0.106, "c": -0.094, "α": 0.15, "β": 0.11, "γ": -0.8}, "volume_above_measured_percent": -2.8}, {"method": "vdW-DF2", "program": "VASP 6.6.1", "values": {"volume": 8.91, "a": 6.76, "b": 8.884, "c": 13.052, "α": 105.28, "β": 90.61, "γ": 108.67}, "minus_measured": {"volume": 0.3, "a": 0.082, "b": 0.068, "c": 0.182, "α": 0.3, "β": 0.25, "γ": -0.38}, "volume_above_measured_percent": 3.5}, {"method": "vdW-DF3-opt2", "program": "VASP 6.6.1", "values": {"volume": 8.28, "a": 6.577, "b": 8.674, "c": 12.732, "α": 105.22, "β": 90.57, "γ": 108.17}, "minus_measured": {"volume": -0.33, "a": -0.101, "b": -0.142, "c": -0.138, "α": 0.24, "β": 0.21, "γ": -0.88}, "volume_above_measured_percent": -3.8}], "meta-GGAs": [{"method": "LAK", "program": "VASP 6.6.1", "values": {"volume": 8.39, "a": 6.627, "b": 8.73, "c": 12.768, "α": 105.45, "β": 90.56, "γ": 108.64}, "minus_measured": {"volume": -0.22, "a": -0.051, "b": -0.086, "c": -0.102, "α": 0.47, "β": 0.2, "γ": -0.41}, "volume_above_measured_percent": -2.5}, {"method": "MS2", "program": "VASP 6.6.1", "values": {"volume": 8.55, "a": 6.667, "b": 8.812, "c": 12.853, "α": 105.32, "β": 90.4, "γ": 109.3}, "minus_measured": {"volume": -0.06, "a": -0.011, "b": -0.004, "c": -0.017, "α": 0.34, "β": 0.04, "γ": 0.25}, "volume_above_measured_percent": -0.7}, {"method": "revTPSS", "program": "VASP 6.6.1", "values": {"volume": 8.72, "a": 6.702, "b": 8.89, "c": 12.942, "α": 105.13, "β": 90.35, "γ": 109.54}, "minus_measured": {"volume": 0.11, "a": 0.024, "b": 0.074, "c": 0.072, "α": 0.15, "β": -0.01, "γ": 0.49}, "volume_above_measured_percent": 1.4}, {"method": "r²SCAN", "program": "our DFT code", "values": {"volume": 8.38, "a": 6.611, "b": 8.747, "c": 12.76, "α": 105.25, "β": 90.35, "γ": 108.92}, "minus_measured": {"volume": -0.23, "a": -0.067, "b": -0.069, "c": -0.11, "α": 0.27, "β": -0.01, "γ": -0.13}, "volume_above_measured_percent": -2.7, "vCPU_hours": 0.99, "longest_run": "Our DFT code, r²SCAN single point with band energies (80 atoms, 18 k-points, bands at 93 k-points): 57 s on 16 vCPUs (Intel Xeon)"}, {"method": "r²SCAN", "program": "VASP 6.6.1", "values": {"volume": 8.36, "a": 6.608, "b": 8.74, "c": 12.751, "α": 105.26, "β": 90.34, "γ": 108.94}, "minus_measured": {"volume": -0.25, "a": -0.07, "b": -0.076, "c": -0.119, "α": 0.28, "β": -0.02, "γ": -0.11}, "volume_above_measured_percent": -2.9}, {"method": "r²SCAN+D3", "program": "our DFT code", "values": {"volume": 8.22, "a": 6.572, "b": 8.679, "c": 12.678, "α": 105.41, "β": 90.37, "γ": 108.56}, "minus_measured": {"volume": -0.39, "a": -0.106, "b": -0.137, "c": -0.192, "α": 0.43, "β": 0.01, "γ": -0.49}, "volume_above_measured_percent": -4.5, "vCPU_hours": 0.99, "longest_run": "Our DFT code, r²SCAN+D3 single point with band energies (80 atoms, 18 k-points, bands at 93 k-points): 51 s on 16 vCPUs (Intel Xeon)"}, {"method": "r²SCAN+D4", "program": "our DFT code", "values": {"volume": 8.25, "a": 6.579, "b": 8.694, "c": 12.698, "α": 105.32, "β": 90.4, "γ": 108.64}, "minus_measured": {"volume": -0.36, "a": -0.099, "b": -0.122, "c": -0.172, "α": 0.34, "β": 0.04, "γ": -0.41}, "volume_above_measured_percent": -4.1, "vCPU_hours": 1.1, "longest_run": "Our DFT code, r²SCAN+D4 relaxation (80 atoms, 64 k-points, 2 steps): 43 s on 16 vCPUs (Intel Xeon)"}, {"method": "r²SCAN+rVV10", "program": "our DFT code", "values": {"volume": 8.19, "a": 6.563, "b": 8.67, "c": 12.661, "α": 105.46, "β": 90.37, "γ": 108.47}, "minus_measured": {"volume": -0.42, "a": -0.115, "b": -0.146, "c": -0.209, "α": 0.48, "β": 0.01, "γ": -0.58}, "volume_above_measured_percent": -4.8, "vCPU_hours": 1.5, "longest_run": "Our DFT code, r²SCAN+rVV10 relaxation (80 atoms, 64 k-points, 2 steps): 73 s on 16 vCPUs (AMD EPYC)"}, {"method": "SCAN", "program": "VASP 6.6.1", "values": {"volume": 8.25, "a": 6.58, "b": 8.693, "c": 12.695, "α": 105.31, "β": 90.34, "γ": 108.74}, "minus_measured": {"volume": -0.36, "a": -0.098, "b": -0.123, "c": -0.175, "α": 0.33, "β": -0.02, "γ": -0.31}, "volume_above_measured_percent": -4.1}, {"method": "r²SCAN+rVV10, at 300 K with vibrations", "program": "Our DFT code; the learned potential PET-OMAD; the learned potential PET-MAD; the learned potential PET-OMat", "structure_from": "r²SCAN+rVV10", "calculation": "quasi-harmonic phonons", "notes": ["Learned potentials only chose its wavevectors and screened its stability."], "values": {"volume": 8.37}, "details": {"volume": "and 8.19 without them"}, "minus_measured": {"volume": -0.24}, "vCPU_hours": 420, "longest_run": "Our DFT code, r²SCAN+rVV10 single point (320 atoms, 6 k-points): 3.7 min on 16 vCPUs (Intel Xeon)"}], "hybrid functionals": [{"method": "B3LYP", "program": "our DFT code", "values": {"volume": 8.82, "a": 6.736, "b": 8.903, "c": 13.004, "α": 105.08, "β": 90.28, "γ": 109.59}, "minus_measured": {"volume": 0.21, "a": 0.058, "b": 0.087, "c": 0.134, "α": 0.1, "β": -0.08, "γ": 0.54}, "volume_above_measured_percent": 2.5, "vCPU_hours": 2.6, "longest_run": "Our DFT code, B3LYP relaxation (80 atoms, 6 k-points, 11 steps): 3.6 min on 16 vCPUs (Intel Xeon)"}, {"method": "HSE06+D3", "program": "our DFT code", "values": {"volume": 8.25, "a": 6.579, "b": 8.68, "c": 12.701, "α": 105.21, "β": 90.46, "γ": 108.69}, "minus_measured": {"volume": -0.36, "a": -0.099, "b": -0.136, "c": -0.169, "α": 0.23, "β": 0.1, "γ": -0.36}, "volume_above_measured_percent": -4.2, "vCPU_hours": 2.5, "longest_run": "Our DFT code, HSE06+D3 relaxation (80 atoms, 6 k-points, 9 steps): 2.5 min on 16 vCPUs (AMD EPYC)"}, {"method": "HSEsol", "program": "our DFT code", "values": {"volume": 8.16, "a": 6.549, "b": 8.65, "c": 12.648, "α": 104.95, "β": 90.53, "γ": 108.64}, "minus_measured": {"volume": -0.45, "a": -0.129, "b": -0.166, "c": -0.222, "α": -0.03, "β": 0.17, "γ": -0.41}, "volume_above_measured_percent": -5.2, "vCPU_hours": 10, "longest_run": "Our DFT code, HSEsol relaxation (80 atoms, 6 k-points, 15 steps): 28 min on 16 vCPUs (AMD EPYC)"}, {"method": "PBE0", "program": "our DFT code", "values": {"volume": 8.57, "a": 6.663, "b": 8.83, "c": 12.866, "α": 105.01, "β": 90.3, "γ": 109.5}, "minus_measured": {"volume": -0.04, "a": -0.015, "b": 0.014, "c": -0.004, "α": 0.03, "β": -0.06, "γ": 0.45}, "volume_above_measured_percent": -0.4, "vCPU_hours": 2.1, "longest_run": "Our DFT code, PBE0 relaxation (80 atoms, 6 k-points, 8 steps): 2.3 min on 16 vCPUs (Intel Xeon)"}, {"method": "r²SCAN0", "program": "our DFT code", "values": {"volume": 8.31, "a": 6.594, "b": 8.726, "c": 12.724, "α": 105.21, "β": 90.41, "γ": 108.97}, "minus_measured": {"volume": -0.3, "a": -0.084, "b": -0.09, "c": -0.146, "α": 0.23, "β": 0.05, "γ": -0.08}, "volume_above_measured_percent": -3.5, "vCPU_hours": 2.2, "longest_run": "Our DFT code, r²SCAN0 relaxation (80 atoms, 6 k-points, 8 steps): 2.9 min on 16 vCPUs (Intel Xeon)"}, {"method": "r²SCANh", "program": "our DFT code", "values": {"volume": 8.35, "a": 6.603, "b": 8.739, "c": 12.747, "α": 105.22, "β": 90.38, "γ": 108.94}, "minus_measured": {"volume": -0.26, "a": -0.075, "b": -0.077, "c": -0.123, "α": 0.24, "β": 0.02, "γ": -0.11}, "volume_above_measured_percent": -3.0, "vCPU_hours": 1.8, "longest_run": "Our DFT code, r²SCAN single point with band energies (80 atoms, 18 k-points, bands at 93 k-points): 79 s on 16 vCPUs (AMD EPYC)"}]}, "without_a_value": [{"methods": ["OFR2 in VASP"], "why": "Our set-up doesn't run it."}, {"methods": ["AFQMC on the volume"], "why": "Our set-up doesn't run it: Its cell has over 168 electrons to be walked, which is too many for the memory that a run is given here."}]}